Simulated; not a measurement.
{"formula": "NaBr", "space_group": "Fm-3m", "property": "stiffness", "units": {"bulk modulus": "GPa", "isotropic shear modulus": "GPa", "elastic constant C₁₁": "GPa", "elastic constant C₁₂": "GPa", "elastic constant C₄₄": "GPa"}, "notes": ["Crystals usually soften as they warm, so a modulus that is measured at room temperature tends to lie below the true one at 0 K.", "Where a quantity has two measured values, the differences are from the first that is of the same thing as the calculation.", "The starting structure is a measured one from the Crystallography Open Database, with 2 atoms in the primitive cell.", "A method without structure_from relaxed the crystal itself. Its time sums all of its runs on this crystal, with any search of magnetic orders. A method with structure_from starts from that ground state, whose runs its time leaves out, and so does one with relaxed_again_from, which then relaxes the crystal by its own method. Runs on elements and free atoms, which many crystals share, are mostly left out too. Machines differ, so like runs' times can differ severalfold. K-points are counted before symmetry."], "measured": [{"quantity": "bulk modulus", "value": 22.6, "conditions": "at 4.2 K", "source": "quoted by Doll and Stoll, arXiv:cond-mat/9801031, 1998"}, {"quantity": "bulk modulus", "value": 20.4, "conditions": "at room temperature, from an average of tabulated values", "source": "assessed by Solovyeva and von Lilienfeld, arXiv:1605.08080, 2016"}, {"quantity": "isotropic shear modulus", "value": 11.6, "source": "quoted by Toher et al., arXiv:1611.05714, 2016"}, {"quantity": "isotropic Poisson's ratio", "value": 0.264, "source": "quoted by Toher et al., arXiv:1611.05714, 2016"}, {"quantity": "elastic constant C₁₁", "value": 48, "conditions": "at 4.2 K, on a single crystal", "source": "quoted by Wang et al., RSC Advances, 2016"}, {"quantity": "elastic constant C₁₁", "value": 39.7, "conditions": "at 300 K, on a single crystal", "source": "quoted by Wang et al., RSC Advances, 2016"}, {"quantity": "elastic constant C₁₂", "value": 9.86, "conditions": "at 4.2 K, on a single crystal", "source": "quoted by Wang et al., RSC Advances, 2016"}, {"quantity": "elastic constant C₄₄", "value": 10.7, "conditions": "at 4.2 K, on a single crystal", "source": "quoted by Wang et al., RSC Advances, 2016"}], "calculated": {"learned potentials": [{"method": "PET-MAD, Reuss's bound at 300 K, on a structure that the potential relaxed and DFT didn't", "program": "the learned potential PET-MAD", "relaxed_again_from": "r²SCAN+rVV10", "calculation": "quasi-harmonic phonons in a learned potential", "values": {"bulk modulus": 20.5}, "details": {"bulk modulus": "and 22.4 at 0 K without vibrations"}, "minus_measured": {"bulk modulus": -2.1}, "vCPU_hours": 0.04, "longest_run": "The learned potential PET-MAD, relaxation, and quasi-harmonic phonons in supercells (2-atom unit cell): 26 s on 4 vCPUs (AMD EPYC)"}, {"method": "PET-OMAD, Reuss's bound at 300 K, on a structure that the potential relaxed and DFT didn't", "program": "the learned potential PET-OMAD", "relaxed_again_from": "r²SCAN+rVV10", "calculation": "quasi-harmonic phonons in a learned potential", "values": {"bulk modulus": 17.6}, "details": {"bulk modulus": "and 21.0 at 0 K without vibrations"}, "minus_measured": {"bulk modulus": -5.0}, "vCPU_hours": 0.038, "longest_run": "The learned potential PET-OMAD, relaxation, and quasi-harmonic phonons in supercells (2-atom unit cell): 24 s on 4 vCPUs (AMD EPYC)"}, {"method": "PET-OMat, Reuss's bound at 300 K, on a structure that the potential relaxed and DFT didn't", "program": "the learned potential PET-OMat", "relaxed_again_from": "r²SCAN+rVV10", "calculation": "quasi-harmonic phonons in a learned potential", "values": {"bulk modulus": 13.9}, "details": {"bulk modulus": "and 19.4 at 0 K without vibrations"}, "minus_measured": {"bulk modulus": -8.7}, "vCPU_hours": 0.039, "longest_run": "The learned potential PET-OMat, relaxation, and quasi-harmonic phonons in supercells (2-atom unit cell): 24 s on 4 vCPUs (AMD EPYC)"}], "the local density approximation": [{"method": "LDA", "program": "our DFT code", "structure_from": "LDA", "calculation": "small strains", "values": {"bulk modulus": 26.6, "isotropic shear modulus": 14.3, "isotropic Poisson's ratio": 0.273, "elastic constant C₁₁": 57.6, "elastic constant C₁₂": 11.1, "elastic constant C₄₄": 10.2}, "minus_measured": {"bulk modulus": 4.0, "isotropic shear modulus": 2.7, "isotropic Poisson's ratio": 0.009, "elastic constant C₁₁": 9.6, "elastic constant C₁₂": 1.2, "elastic constant C₄₄": -0.5}, "vCPU_hours": 0.0022, "longest_run": "Our DFT code, LDA relaxation in a fixed cell for the elastic constants (2 atoms, 7×7×7 k-mesh, 1 step): 1 s on 4 vCPUs (Intel Xeon)"}], "GGAs": [{"method": "AM05", "program": "VASP 6.6.1", "structure_from": "AM05", "calculation": "small strains", "values": {"bulk modulus": 18.4, "isotropic shear modulus": 11.0, "isotropic Poisson's ratio": 0.25, "elastic constant C₁₁": 37.2, "elastic constant C₁₂": 9.0, "elastic constant C₄₄": 9.3}, "minus_measured": {"bulk modulus": -4.2, "isotropic shear modulus": -0.6, "isotropic Poisson's ratio": -0.014, "elastic constant C₁₁": -10.8, "elastic constant C₁₂": -0.86, "elastic constant C₄₄": -1.4}}, {"method": "BLYP", "program": "our DFT code", "structure_from": "BLYP", "calculation": "small strains", "values": {"bulk modulus": 17.5, "isotropic shear modulus": 10.3, "isotropic Poisson's ratio": 0.254, "elastic constant C₁₁": 32.1, "elastic constant C₁₂": 10.3, "elastic constant C₄₄": 9.9}, "minus_measured": {"bulk modulus": -5.1, "isotropic shear modulus": -1.3, "isotropic Poisson's ratio": -0.01, "elastic constant C₁₁": -15.9, "elastic constant C₁₂": 0.4, "elastic constant C₄₄": -0.8}, "vCPU_hours": 0.0022, "longest_run": "Our DFT code, BLYP relaxation in a fixed cell for the elastic constants (2 atoms, 7×7×7 k-mesh, 1 step): 1 s on 4 vCPUs (Intel Xeon)"}, {"method": "PBE", "program": "our DFT code", "structure_from": "PBE", "calculation": "small strains", "values": {"bulk modulus": 19.5, "isotropic shear modulus": 11.3, "isotropic Poisson's ratio": 0.257, "elastic constant C₁₁": 38.7, "elastic constant C₁₂": 10.0, "elastic constant C₄₄": 9.6}, "minus_measured": {"bulk modulus": -3.1, "isotropic shear modulus": -0.3, "isotropic Poisson's ratio": -0.007, "elastic constant C₁₁": -9.3, "elastic constant C₁₂": 0.1, "elastic constant C₄₄": -1.1}, "vCPU_hours": 0.0044, "longest_run": "Our DFT code, PBE relaxation in a fixed cell for the elastic constants (2 atoms, 7×7×7 k-mesh, 1 step): 3 s on 4 vCPUs (Intel Xeon)"}, {"method": "PBEsol", "program": "our DFT code", "structure_from": "PBEsol", "calculation": "small strains", "values": {"bulk modulus": 21.5, "isotropic shear modulus": 12.2, "isotropic Poisson's ratio": 0.262, "elastic constant C₁₁": 45.5, "elastic constant C₁₂": 9.5, "elastic constant C₄₄": 9.3}, "minus_measured": {"bulk modulus": -1.1, "isotropic shear modulus": 0.6, "isotropic Poisson's ratio": -0.002, "elastic constant C₁₁": -2.5, "elastic constant C₁₂": -0.36, "elastic constant C₄₄": -1.4}, "vCPU_hours": 0.0022, "longest_run": "Our DFT code, PBEsol relaxation in a fixed cell for the elastic constants (2 atoms, 7×7×7 k-mesh, 1 step): 1 s on 4 vCPUs (Intel Xeon)"}, {"method": "PBEsol, Reuss's bound at 300 K, on the crystal relaxed again in that", "program": "Our DFT code; the learned potential PET-OMAD; the learned potential PET-MAD; the learned potential PET-OMat", "relaxed_again_from": "r²SCAN+rVV10", "calculation": "quasi-harmonic phonons", "notes": ["Learned potentials only chose its wavevectors and screened its stability."], "values": {"bulk modulus": 18.2}, "details": {"bulk modulus": "and 21.5 at 0 K without vibrations"}, "minus_measured": {"bulk modulus": -4.4}, "vCPU_hours": 0.19, "longest_run": "Our DFT code, PBEsol single point (8 atoms, 60 k-points): 8 s on 4 vCPUs (Intel Xeon)"}, {"method": "revPBE", "program": "our DFT code", "structure_from": "revPBE", "calculation": "small strains", "values": {"bulk modulus": 16.0, "isotropic shear modulus": 9.73, "isotropic Poisson's ratio": 0.248, "elastic constant C₁₁": 29.9, "elastic constant C₁₂": 9.1, "elastic constant C₄₄": 9.3}, "minus_measured": {"bulk modulus": -6.6, "isotropic shear modulus": -1.87, "isotropic Poisson's ratio": -0.016, "elastic constant C₁₁": -18.1, "elastic constant C₁₂": -0.76, "elastic constant C₄₄": -1.4}, "vCPU_hours": 0.0033, "longest_run": "Our DFT code, revPBE relaxation in a fixed cell for the elastic constants (2 atoms, 7×7×7 k-mesh, 1 step): 2 s on 4 vCPUs (Intel Xeon)"}, {"method": "RPBE", "program": "our DFT code", "structure_from": "RPBE", "calculation": "small strains", "values": {"bulk modulus": 16.1, "isotropic shear modulus": 9.71, "isotropic Poisson's ratio": 0.249, "elastic constant C₁₁": 29.6, "elastic constant C₁₂": 9.4, "elastic constant C₄₄": 9.5}, "minus_measured": {"bulk modulus": -6.5, "isotropic shear modulus": -1.89, "isotropic Poisson's ratio": -0.015, "elastic constant C₁₁": -18.4, "elastic constant C₁₂": -0.46, "elastic constant C₄₄": -1.2}, "vCPU_hours": 0.0022, "longest_run": "Our DFT code, RPBE relaxation in a fixed cell for the elastic constants (2 atoms, 7×7×7 k-mesh, 1 step): 1 s on 4 vCPUs (Intel Xeon)"}], "GGAs with dispersion forces": [{"method": "BEEF-vdW", "program": "VASP 6.6.1", "structure_from": "BEEF-vdW", "calculation": "small strains", "values": {"bulk modulus": 19.3, "isotropic shear modulus": 12.1, "isotropic Poisson's ratio": 0.24, "elastic constant C₁₁": 40.0, "elastic constant C₁₂": 8.9, "elastic constant C₄₄": 10.2}, "minus_measured": {"bulk modulus": -3.3, "isotropic shear modulus": 0.5, "isotropic Poisson's ratio": -0.024, "elastic constant C₁₁": -8.0, "elastic constant C₁₂": -0.96, "elastic constant C₄₄": -0.5}}, {"method": "optB86b-vdW", "program": "VASP 6.6.1", "structure_from": "optB86b-vdW", "calculation": "small strains", "values": {"bulk modulus": 22.1, "isotropic shear modulus": 13.3, "isotropic Poisson's ratio": 0.25, "elastic constant C₁₁": 48.6, "elastic constant C₁₂": 8.8, "elastic constant C₄₄": 10.1}, "minus_measured": {"bulk modulus": -0.5, "isotropic shear modulus": 1.7, "isotropic Poisson's ratio": -0.014, "elastic constant C₁₁": 0.6, "elastic constant C₁₂": -1.06, "elastic constant C₄₄": -0.6}}, {"method": "optB88-vdW", "program": "VASP 6.6.1", "structure_from": "optB88-vdW", "calculation": "small strains", "values": {"bulk modulus": 22.6, "isotropic shear modulus": 13.5, "isotropic Poisson's ratio": 0.252, "elastic constant C₁₁": 49.1, "elastic constant C₁₂": 9.4, "elastic constant C₄₄": 10.4}, "minus_measured": {"bulk modulus": 0.0, "isotropic shear modulus": 1.9, "isotropic Poisson's ratio": -0.012, "elastic constant C₁₁": 1.1, "elastic constant C₁₂": -0.46, "elastic constant C₄₄": -0.3}}, {"method": "PBE+D3", "program": "our DFT code", "structure_from": "PBE+D3", "calculation": "small strains", "values": {"bulk modulus": 23.4, "isotropic shear modulus": 13.6, "isotropic Poisson's ratio": 0.258, "elastic constant C₁₁": 51.8, "elastic constant C₁₂": 9.3, "elastic constant C₄₄": 10.0}, "minus_measured": {"bulk modulus": 0.8, "isotropic shear modulus": 2.0, "isotropic Poisson's ratio": -0.006, "elastic constant C₁₁": 3.8, "elastic constant C₁₂": -0.56, "elastic constant C₄₄": -0.7}, "vCPU_hours": 0.0067, "longest_run": "Our DFT code, PBE+D3 relaxation in a fixed cell for the elastic constants (2 atoms, 7×7×7 k-mesh, 1 step): 3 s on 4 vCPUs (Intel Xeon)"}, {"method": "rev-vdW-DF2", "program": "VASP 6.6.1", "structure_from": "rev-vdW-DF2", "calculation": "small strains", "values": {"bulk modulus": 21.7, "isotropic shear modulus": 13.0, "isotropic Poisson's ratio": 0.25, "elastic constant C₁₁": 47.1, "elastic constant C₁₂": 9.0, "elastic constant C₄₄": 10.1}, "minus_measured": {"bulk modulus": -0.9, "isotropic shear modulus": 1.4, "isotropic Poisson's ratio": -0.014, "elastic constant C₁₁": -0.9, "elastic constant C₁₂": -0.86, "elastic constant C₄₄": -0.6}}, {"method": "revPBE+D3", "program": "our DFT code", "structure_from": "revPBE+D3", "calculation": "small strains", "values": {"bulk modulus": 23.0, "isotropic shear modulus": 13.9, "isotropic Poisson's ratio": 0.248, "elastic constant C₁₁": 54.2, "elastic constant C₁₂": 7.4, "elastic constant C₄₄": 9.7}, "minus_measured": {"bulk modulus": 0.4, "isotropic shear modulus": 2.3, "isotropic Poisson's ratio": -0.016, "elastic constant C₁₁": 6.2, "elastic constant C₁₂": -2.46, "elastic constant C₄₄": -1.0}, "vCPU_hours": 0.0044, "longest_run": "Our DFT code, revPBE+D3 relaxation in a fixed cell for the elastic constants (2 atoms, 7×7×7 k-mesh, 1 step): 3 s on 4 vCPUs (Intel Xeon)"}, {"method": "rVV10", "program": "VASP 6.6.1", "structure_from": "rVV10", "calculation": "small strains", "values": {"bulk modulus": 23.7, "isotropic shear modulus": 13.0, "isotropic Poisson's ratio": 0.268, "elastic constant C₁₁": 50.1, "elastic constant C₁₂": 10.6, "elastic constant C₄₄": 9.8}, "minus_measured": {"bulk modulus": 1.1, "isotropic shear modulus": 1.4, "isotropic Poisson's ratio": 0.004, "elastic constant C₁₁": 2.1, "elastic constant C₁₂": 0.7, "elastic constant C₄₄": -0.9}}, {"method": "vdW-DF-cx", "program": "VASP 6.6.1", "structure_from": "vdW-DF-cx", "calculation": "small strains", "values": {"bulk modulus": 20.5, "isotropic shear modulus": 12.6, "isotropic Poisson's ratio": 0.245, "elastic constant C₁₁": 46.0, "elastic constant C₁₂": 7.7, "elastic constant C₄₄": 9.5}, "minus_measured": {"bulk modulus": -2.1, "isotropic shear modulus": 1.0, "isotropic Poisson's ratio": -0.019, "elastic constant C₁₁": -2.0, "elastic constant C₁₂": -2.16, "elastic constant C₄₄": -1.2}}, {"method": "vdW-DF2", "program": "VASP 6.6.1", "structure_from": "vdW-DF2", "calculation": "small strains", "values": {"bulk modulus": 21.3, "isotropic shear modulus": 12.5, "isotropic Poisson's ratio": 0.256, "elastic constant C₁₁": 42.9, "elastic constant C₁₂": 10.6, "elastic constant C₄₄": 10.4}, "minus_measured": {"bulk modulus": -1.3, "isotropic shear modulus": 0.9, "isotropic Poisson's ratio": -0.008, "elastic constant C₁₁": -5.1, "elastic constant C₁₂": 0.7, "elastic constant C₄₄": -0.3}}, {"method": "vdW-DF3-opt2", "program": "VASP 6.6.1", "structure_from": "vdW-DF3-opt2", "calculation": "small strains", "values": {"bulk modulus": 22.7, "isotropic shear modulus": 13.4, "isotropic Poisson's ratio": 0.253, "elastic constant C₁₁": 49.7, "elastic constant C₁₂": 9.2, "elastic constant C₄₄": 10.2}, "minus_measured": {"bulk modulus": 0.1, "isotropic shear modulus": 1.8, "isotropic Poisson's ratio": -0.011, "elastic constant C₁₁": 1.7, "elastic constant C₁₂": -0.66, "elastic constant C₄₄": -0.5}}], "meta-GGAs": [{"method": "LAK", "program": "VASP 6.6.1", "relaxed_again_from": "LAK", "calculation": "small strains", "values": {"bulk modulus": 24.6, "isotropic shear modulus": 14.2, "isotropic Poisson's ratio": 0.258, "elastic constant C₁₁": 50.9, "elastic constant C₁₂": 11.5, "elastic constant C₄₄": 11.4}, "minus_measured": {"bulk modulus": 2.0, "isotropic shear modulus": 2.6, "isotropic Poisson's ratio": -0.006, "elastic constant C₁₁": 2.9, "elastic constant C₁₂": 1.6, "elastic constant C₄₄": 0.7}, "notes_on_the_results": {"notes": ["VASP left the PAW compensation charge out of the functional (LNOAUGXC), except in each run's rough start in PBEsol.", "The strained cells have a finer grid for the orbitals than the relaxation had (PREC = Accurate)."]}}, {"method": "MS2", "program": "VASP 6.6.1", "structure_from": "MS2", "calculation": "small strains", "values": {"bulk modulus": 23.2, "isotropic shear modulus": 13.8, "isotropic Poisson's ratio": 0.252, "elastic constant C₁₁": 48.1, "elastic constant C₁₂": 10.7, "elastic constant C₄₄": 11.2}, "minus_measured": {"bulk modulus": 0.6, "isotropic shear modulus": 2.2, "isotropic Poisson's ratio": -0.012, "elastic constant C₁₁": 0.1, "elastic constant C₁₂": 0.8, "elastic constant C₄₄": 0.5}}, {"method": "OFR2", "program": "VASP 6.6.1", "structure_from": "OFR2", "calculation": "small strains", "values": {"bulk modulus": 24.7, "isotropic shear modulus": 14.4, "isotropic Poisson's ratio": 0.256, "elastic constant C₁₁": 53.3, "elastic constant C₁₂": 10.4, "elastic constant C₄₄": 11.0}, "minus_measured": {"bulk modulus": 2.1, "isotropic shear modulus": 2.8, "isotropic Poisson's ratio": -0.008, "elastic constant C₁₁": 5.3, "elastic constant C₁₂": 0.5, "elastic constant C₄₄": 0.3}}, {"method": "revTPSS", "program": "VASP 6.6.1", "structure_from": "revTPSS", "calculation": "small strains", "values": {"bulk modulus": 19.4, "isotropic shear modulus": 12.1, "isotropic Poisson's ratio": 0.242, "elastic constant C₁₁": 41.8, "elastic constant C₁₂": 8.2, "elastic constant C₄₄": 9.7}, "minus_measured": {"bulk modulus": -3.2, "isotropic shear modulus": 0.5, "isotropic Poisson's ratio": -0.022, "elastic constant C₁₁": -6.2, "elastic constant C₁₂": -1.66, "elastic constant C₄₄": -1.0}}, {"method": "r²SCAN", "program": "our DFT code", "structure_from": "r²SCAN", "calculation": "small strains", "values": {"bulk modulus": 22.3, "isotropic shear modulus": 13.5, "isotropic Poisson's ratio": 0.248, "elastic constant C₁₁": 47.3, "elastic constant C₁₂": 9.8, "elastic constant C₄₄": 10.9}, "minus_measured": {"bulk modulus": -0.3, "isotropic shear modulus": 1.9, "isotropic Poisson's ratio": -0.016, "elastic constant C₁₁": -0.7, "elastic constant C₁₂": -0.06, "elastic constant C₄₄": 0.2}, "vCPU_hours": 0.0044, "longest_run": "Our DFT code, r²SCAN relaxation in a fixed cell for the elastic constants (2 atoms, 7×7×7 k-mesh, 1 step): 2 s on 4 vCPUs (Intel Xeon)"}, {"method": "r²SCAN", "program": "VASP 6.6.1", "structure_from": "r²SCAN", "calculation": "small strains", "values": {"bulk modulus": 22.3, "isotropic shear modulus": 13.6, "isotropic Poisson's ratio": 0.246, "elastic constant C₁₁": 48.1, "elastic constant C₁₂": 9.4, "elastic constant C₄₄": 10.8}, "minus_measured": {"bulk modulus": -0.3, "isotropic shear modulus": 2.0, "isotropic Poisson's ratio": -0.018, "elastic constant C₁₁": 0.1, "elastic constant C₁₂": -0.46, "elastic constant C₄₄": 0.1}}, {"method": "r²SCAN+D3", "program": "our DFT code", "structure_from": "r²SCAN+D3", "calculation": "small strains", "values": {"bulk modulus": 24.4, "isotropic shear modulus": 14.7, "isotropic Poisson's ratio": 0.249, "elastic constant C₁₁": 54.0, "elastic constant C₁₂": 9.6, "elastic constant C₄₄": 11.1}, "minus_measured": {"bulk modulus": 1.8, "isotropic shear modulus": 3.1, "isotropic Poisson's ratio": -0.015, "elastic constant C₁₁": 6.0, "elastic constant C₁₂": -0.26, "elastic constant C₄₄": 0.4}, "vCPU_hours": 0.0067, "longest_run": "Our DFT code, r²SCAN+D3 relaxation in a fixed cell for the elastic constants (2 atoms, 7×7×7 k-mesh, 1 step): 3 s on 4 vCPUs (Intel Xeon)"}, {"method": "r²SCAN+D4", "program": "our DFT code", "structure_from": "r²SCAN+D4", "calculation": "small strains", "values": {"bulk modulus": 23.2, "isotropic shear modulus": 14.0, "isotropic Poisson's ratio": 0.248, "elastic constant C₁₁": 50.0, "elastic constant C₁₂": 9.8, "elastic constant C₄₄": 11.0}, "minus_measured": {"bulk modulus": 0.6, "isotropic shear modulus": 2.4, "isotropic Poisson's ratio": -0.016, "elastic constant C₁₁": 2.0, "elastic constant C₁₂": -0.06, "elastic constant C₄₄": 0.3}, "vCPU_hours": 0.0078, "longest_run": "Our DFT code, r²SCAN+D4 relaxation in a fixed cell for the elastic constants (2 atoms, 7×7×7 k-mesh, 1 step): 3 s on 4 vCPUs (Intel Xeon)"}, {"method": "r²SCAN+rVV10", "program": "our DFT code", "structure_from": "r²SCAN+rVV10", "calculation": "small strains", "values": {"bulk modulus": 24.4, "isotropic shear modulus": 14.6, "isotropic Poisson's ratio": 0.251, "elastic constant C₁₁": 53.6, "elastic constant C₁₂": 9.7, "elastic constant C₄₄": 11.0}, "minus_measured": {"bulk modulus": 1.8, "isotropic shear modulus": 3.0, "isotropic Poisson's ratio": -0.013, "elastic constant C₁₁": 5.6, "elastic constant C₁₂": -0.16, "elastic constant C₄₄": 0.3}, "vCPU_hours": 0.0089, "longest_run": "Our DFT code, r²SCAN+rVV10 relaxation in a fixed cell for the elastic constants (2 atoms, 7×7×7 k-mesh, 1 step): 4 s on 4 vCPUs (Intel Xeon)"}, {"method": "r²SCAN+rVV10, Reuss's bound at 300 K", "program": "Our DFT code; the learned potential PET-OMAD; the learned potential PET-MAD; the learned potential PET-OMat", "structure_from": "r²SCAN+rVV10", "calculation": "quasi-harmonic phonons", "notes": ["Learned potentials only chose its wavevectors and screened its stability."], "values": {"bulk modulus": 21.1}, "details": {"bulk modulus": "and 24.3 at 0 K without vibrations"}, "minus_measured": {"bulk modulus": -1.5}, "vCPU_hours": 1.3, "longest_run": "Our DFT code, r²SCAN+rVV10 single point (8 atoms, 60 k-points): 1.9 min on 4 vCPUs (Intel Xeon)"}, {"method": "SCAN", "program": "VASP 6.6.1", "relaxed_again_from": "SCAN", "calculation": "small strains", "values": {"bulk modulus": 23.3, "isotropic shear modulus": 13.9, "isotropic Poisson's ratio": 0.252, "elastic constant C₁₁": 49.6, "elastic constant C₁₂": 10.2, "elastic constant C₄₄": 10.9}, "minus_measured": {"bulk modulus": 0.7, "isotropic shear modulus": 2.3, "isotropic Poisson's ratio": -0.012, "elastic constant C₁₁": 1.6, "elastic constant C₁₂": 0.3, "elastic constant C₄₄": 0.2}, "notes_on_the_results": {"notes": ["VASP left the PAW compensation charge out of the functional (LNOAUGXC), except in each run's rough start in PBEsol.", "The strained cells have a finer grid for the orbitals than the relaxation had (PREC = Accurate)."]}}], "hybrid functionals": [{"method": "B3LYP", "program": "our DFT code", "structure_from": "B3LYP", "calculation": "small strains in a hybrid", "notes": ["Our DFT code strained the relaxed crystal in B3LYP. Its stresses are corrected for a coarse k-mesh by runs of r²SCAN."], "values": {"bulk modulus": 19.3, "isotropic shear modulus": 11.4, "isotropic Poisson's ratio": 0.253, "elastic constant C₁₁": 36.4, "elastic constant C₁₂": 10.7, "elastic constant C₄₄": 10.6}, "minus_measured": {"bulk modulus": -3.3, "isotropic shear modulus": -0.2, "isotropic Poisson's ratio": -0.011, "elastic constant C₁₁": -11.6, "elastic constant C₁₂": 0.8, "elastic constant C₄₄": -0.1}, "vCPU_hours": 0.04, "longest_run": "Our DFT code, r²SCAN relaxation in a fixed cell for the elastic constants (2 atoms, 7×7×7 k-mesh, 1 step): 4 s on 4 vCPUs (AMD EPYC)"}, {"method": "HSE06", "program": "our DFT code", "structure_from": "HSE06", "calculation": "small strains in HSE06", "notes": ["Our DFT code strained the relaxed crystal in HSE06. Its stresses are corrected for a coarse k-mesh by runs of r²SCAN."], "values": {"bulk modulus": 20.4, "isotropic shear modulus": 12.1, "isotropic Poisson's ratio": 0.252, "elastic constant C₁₁": 40.9, "elastic constant C₁₂": 10.1, "elastic constant C₄₄": 10.3}, "minus_measured": {"bulk modulus": -2.2, "isotropic shear modulus": 0.5, "isotropic Poisson's ratio": -0.012, "elastic constant C₁₁": -7.1, "elastic constant C₁₂": 0.2, "elastic constant C₄₄": -0.4}, "vCPU_hours": 0.058, "longest_run": "Our DFT code, HSE06 relaxation in a fixed cell for the elastic constants (2 atoms, 4×4×4 k-mesh, 1 step): 5 s on 16 vCPUs (Intel Xeon)"}, {"method": "HSE06+D3", "program": "our DFT code", "structure_from": "HSE06+D3", "calculation": "small strains in HSE06", "notes": ["Our DFT code strained the relaxed crystal in HSE06+D3. Its stresses are corrected for a coarse k-mesh by runs of r²SCAN+rVV10."], "values": {"bulk modulus": 25.4, "isotropic shear modulus": 15.1, "isotropic Poisson's ratio": 0.252, "elastic constant C₁₁": 57.6, "elastic constant C₁₂": 9.3, "elastic constant C₄₄": 10.9}, "minus_measured": {"bulk modulus": 2.8, "isotropic shear modulus": 3.5, "isotropic Poisson's ratio": -0.012, "elastic constant C₁₁": 9.6, "elastic constant C₁₂": -0.56, "elastic constant C₄₄": 0.2}, "vCPU_hours": 0.061, "longest_run": "Our DFT code, HSE06+D3 relaxation in a fixed cell for the elastic constants (2 atoms, 4×4×4 k-mesh, 1 step): 7 s on 16 vCPUs (Intel Xeon)"}, {"method": "HSEsol", "program": "our DFT code", "structure_from": "HSEsol", "calculation": "small strains in a hybrid", "notes": ["Our DFT code strained the relaxed crystal in HSEsol. Its stresses are corrected for a coarse k-mesh by runs of r²SCAN."], "values": {"bulk modulus": 22.0, "isotropic shear modulus": 12.8, "isotropic Poisson's ratio": 0.256, "elastic constant C₁₁": 46.4, "elastic constant C₁₂": 9.8, "elastic constant C₄₄": 10.1}, "minus_measured": {"bulk modulus": -0.6, "isotropic shear modulus": 1.2, "isotropic Poisson's ratio": -0.008, "elastic constant C₁₁": -1.6, "elastic constant C₁₂": -0.06, "elastic constant C₄₄": -0.6}, "vCPU_hours": 0.057, "longest_run": "Our DFT code, r²SCAN relaxation in a fixed cell for the elastic constants (2 atoms, 7×7×7 k-mesh, 1 step): 5 s on 4 vCPUs (AMD EPYC)"}, {"method": "PBE0", "program": "our DFT code", "structure_from": "PBE0", "calculation": "small strains in a hybrid", "notes": ["Our DFT code strained the relaxed crystal in PBE0. Its stresses are corrected for a coarse k-mesh by runs of r²SCAN."], "values": {"bulk modulus": 20.5, "isotropic shear modulus": 12.2, "isotropic Poisson's ratio": 0.252, "elastic constant C₁₁": 41.4, "elastic constant C₁₂": 10.0, "elastic constant C₄₄": 10.2}, "minus_measured": {"bulk modulus": -2.1, "isotropic shear modulus": 0.6, "isotropic Poisson's ratio": -0.012, "elastic constant C₁₁": -6.6, "elastic constant C₁₂": 0.1, "elastic constant C₄₄": -0.5}, "vCPU_hours": 0.046, "longest_run": "Our DFT code, r²SCAN relaxation in a fixed cell for the elastic constants (2 atoms, 7×7×7 k-mesh, 1 step): 5 s on 4 vCPUs (AMD EPYC)"}, {"method": "r²SCAN0", "program": "our DFT code", "structure_from": "r²SCAN0", "calculation": "small strains in a hybrid", "notes": ["Our DFT code strained the relaxed crystal in r²SCAN0. Its stresses are corrected for a coarse k-mesh by runs of r²SCAN."], "values": {"bulk modulus": 22.2, "isotropic shear modulus": 13.6, "isotropic Poisson's ratio": 0.246, "elastic constant C₁₁": 47.0, "elastic constant C₁₂": 9.8, "elastic constant C₄₄": 11.0}, "minus_measured": {"bulk modulus": -0.4, "isotropic shear modulus": 2.0, "isotropic Poisson's ratio": -0.018, "elastic constant C₁₁": -1.0, "elastic constant C₁₂": -0.06, "elastic constant C₄₄": 0.3}, "vCPU_hours": 0.083, "longest_run": "Our DFT code, r²SCAN0 relaxation in a fixed cell for the elastic constants (2 atoms, 4×4×4 k-mesh, 1 step): 7 s on 16 vCPUs (Intel Xeon)"}, {"method": "r²SCANh", "program": "our DFT code", "structure_from": "r²SCANh", "calculation": "small strains in a hybrid", "notes": ["Our DFT code strained the relaxed crystal in r²SCANh. Its stresses are corrected for a coarse k-mesh by runs of r²SCAN."], "values": {"bulk modulus": 22.1, "isotropic shear modulus": 13.5, "isotropic Poisson's ratio": 0.246, "elastic constant C₁₁": 46.7, "elastic constant C₁₂": 9.7, "elastic constant C₄₄": 10.9}, "minus_measured": {"bulk modulus": -0.5, "isotropic shear modulus": 1.9, "isotropic Poisson's ratio": -0.018, "elastic constant C₁₁": -1.3, "elastic constant C₁₂": -0.16, "elastic constant C₄₄": 0.2}, "vCPU_hours": 0.063, "longest_run": "Our DFT code, r²SCANh relaxation in a fixed cell for the elastic constants (2 atoms, 4×4×4 k-mesh, 1 step): 6 s on 16 vCPUs (Intel Xeon)"}], "the RPA": [{"method": "RPA", "program": "our DFT code", "structure_from": "r²SCAN+rVV10", "calculation": "the RPA on the bulk modulus", "uncertainty_of_the_calculation": {"bulk modulus": 1.4}, "notes": ["Only the RPA's energies were repeated. The cells and the curve's shape are the same in both results."], "values": {"bulk modulus": 23.6}, "minus_measured": {"bulk modulus": 1.0}, "vCPU_hours": 2.5, "longest_run": "Our DFT code, RPA@r²SCAN total energy at reduced cutoffs with its ground state (2 atoms, 4×4×4 k-mesh, 142 empty bands, 200 eV response cutoff): 2.0 min on 16 vCPUs (Intel Xeon)"}, {"method": "RPA", "program": "VASP 6.6.1; our DFT code", "structure_from": "r²SCAN+rVV10", "calculation": "the RPA on the bulk modulus", "qualified_as": {"bulk modulus": "on PBEsol's orbitals, and not r²SCAN's"}, "uncertainty_of_the_calculation": {"bulk modulus": 1.9}, "values": {"bulk modulus": 22.1}, "minus_measured": {"bulk modulus": -0.5}}], "quantum Monte Carlo and coupled clusters": [{"method": "AFQMC, under hydrostatic pressure", "program": "Our DFT code; VASP 6.6.1", "structure_from": "r²SCAN+rVV10", "calculation": "AFQMC on the volume", "qualified_as": {"bulk modulus": "in a supercell of 8 atoms, carried to the infinite crystal by the RPA"}, "uncertainty_of_the_calculation": {"bulk modulus": 3.0}, "notes": ["Our DFT code calculated the energy by auxiliary-field quantum Monte Carlo (AFQMC) at 23.19, 25.63 and 28.33 Å³ per atom, in a supercell of 8 atoms at one k-point, with a basis made from PBEsol's orbitals. VASP carried it to the infinite crystal by the random-phase approximation (RPA) on Hartree–Fock orbitals."], "values": {"bulk modulus": 22.4}, "minus_measured": {"bulk modulus": -0.2}}]}, "notes_on_the_results": {"notes_on_several_methods": [{"methods": ["MS2", "OFR2", "revTPSS", "r²SCAN in VASP 6.6.1, on the structure from r²SCAN"]}]}}